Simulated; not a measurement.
{"formula": "BaMoO4", "space_group": "I4_1/a", "property": "heat capacity and entropy", "units": {"heat capacity": "J/(K·mol of atoms)", "standard entropy": "J/(K·mol of atoms)"}, "notes": ["A measured heat capacity is at constant pressure, and so tends to lie above one at constant volume. It also includes any share of the spins and of the conduction electrons.", "A measured entropy includes any share of the spins and of the conduction electrons, and what expansion adds, which a value at a fixed volume leaves out.", "The starting structure is a measured one from the Crystallography Open Database, with 12 atoms in the primitive cell.", "A method without structure_from relaxed the crystal itself. Its time sums all of its runs on this crystal, with any search of magnetic orders. A method with structure_from starts from that ground state, whose runs its time leaves out, and so does one with relaxed_again_from, which then relaxes the crystal by its own method. Runs on elements and free atoms, which many crystals share, are mostly left out too. Machines differ, so like runs' times can differ severalfold. K-points are counted before symmetry."], "measured": [{"quantity": "heat capacity", "value": 19.74, "conditions": "at 298.15 K, by low-temperature calorimetry", "source": "quoted by Gamsjäger and Wiessner, Monatshefte für Chemie, 2018"}, {"quantity": "standard entropy", "value": 25.45, "conditions": "at 298.15 K, by relaxation calorimetry", "source": "Morishita et al., Materials Transactions, 2016"}], "calculated": {"learned potentials": [{"method": "PET-MAD", "program": "the learned potential PET-MAD", "relaxed_again_from": "r²SCAN", "calculation": "harmonic phonons in a learned potential", "qualified_as": {"heat capacity": "harmonic, at constant volume, on a structure that the potential relaxed and DFT didn't, at 298 K", "standard entropy": "harmonic, on a structure that the potential relaxed and DFT didn't, at 298 K"}, "values": {"heat capacity": 19.5, "standard entropy": 25.8}, "minus_measured": {"heat capacity": -0.2, "standard entropy": 0.4}, "vCPU_hours": 0.047, "longest_run": "phonopy, phonon spectrum and thermal properties from given force constants (12 atoms): 3 s on 4 vCPUs (Intel Xeon)"}, {"method": "PET-MAD, quasi-harmonic to first order, at constant pressure, on a structure that the potential relaxed and DFT didn't, at 300 K", "program": "the learned potential PET-MAD", "relaxed_again_from": "r²SCAN", "calculation": "quasi-harmonic phonons in a learned potential", "values": {"heat capacity": 19.7}, "minus_measured": {"heat capacity": 0.0}, "vCPU_hours": 0.13, "longest_run": "The learned potential PET-MAD, relaxation, and quasi-harmonic phonons in supercells (12-atom unit cell): 99 s on 4 vCPUs (AMD EPYC)"}, {"method": "PET-OMAD", "program": "the learned potential PET-OMAD", "relaxed_again_from": "r²SCAN", "calculation": "harmonic phonons in a learned potential", "qualified_as": {"heat capacity": "harmonic, at constant volume, on a structure that the potential relaxed and DFT didn't, at 298 K", "standard entropy": "harmonic, on a structure that the potential relaxed and DFT didn't, at 298 K"}, "values": {"heat capacity": 19.5, "standard entropy": 26.0}, "minus_measured": {"heat capacity": -0.2, "standard entropy": 0.6}, "vCPU_hours": 0.037, "longest_run": "phonopy, phonon spectrum and thermal properties from given force constants (12 atoms): 2 s on 4 vCPUs (Intel Xeon)"}, {"method": "PET-OMAD, quasi-harmonic to first order, at constant pressure, on a structure that the potential relaxed and DFT didn't, at 300 K", "program": "the learned potential PET-OMAD", "relaxed_again_from": "r²SCAN", "calculation": "quasi-harmonic phonons in a learned potential", "values": {"heat capacity": 19.9}, "minus_measured": {"heat capacity": 0.2}, "vCPU_hours": 0.097, "longest_run": "The learned potential PET-OMAD, relaxation, and quasi-harmonic phonons in supercells (12-atom unit cell): 78 s on 4 vCPUs (AMD EPYC)"}, {"method": "PET-OMat", "program": "the learned potential PET-OMat", "relaxed_again_from": "r²SCAN", "calculation": "harmonic phonons in a learned potential", "qualified_as": {"heat capacity": "harmonic, at constant volume, on a structure that the potential relaxed and DFT didn't, at 298 K", "standard entropy": "harmonic, on a structure that the potential relaxed and DFT didn't, at 298 K"}, "values": {"heat capacity": 19.8, "standard entropy": 26.6}, "minus_measured": {"heat capacity": 0.1, "standard entropy": 1.2}, "vCPU_hours": 0.039, "longest_run": "phonopy, phonon spectrum and thermal properties from given force constants (12 atoms): 3 s on 4 vCPUs (Intel Xeon)"}, {"method": "PET-OMat, quasi-harmonic to first order, at constant pressure, on a structure that the potential relaxed and DFT didn't, at 300 K", "program": "the learned potential PET-OMat", "relaxed_again_from": "r²SCAN", "calculation": "quasi-harmonic phonons in a learned potential", "values": {"heat capacity": 20.2}, "minus_measured": {"heat capacity": 0.5}, "vCPU_hours": 0.092, "longest_run": "The learned potential PET-OMat, relaxation, and quasi-harmonic phonons in supercells (12-atom unit cell): 75 s on 4 vCPUs (AMD EPYC)"}], "GGAs": [{"method": "PBEsol", "program": "dft", "relaxed_again_from": "r²SCAN", "calculation": "harmonic phonons", "qualified_as": {"heat capacity": "harmonic, at constant volume, at 298 K, on the crystal relaxed again in that", "standard entropy": "harmonic, at 298 K, on the crystal relaxed again in that"}, "values": {"heat capacity": 19.4, "standard entropy": 25.6}, "minus_measured": {"heat capacity": -0.3, "standard entropy": 0.2}, "vCPU_hours": 1.9, "longest_run": "PBEsol DFPT permittivity and Born charges with their ground state (12 atoms, 4×4×4 k-mesh): 63 s on 16 vCPUs (Intel Xeon)"}, {"method": "PBEsol, quasi-harmonic to first order, at constant pressure, with the electrons' part, if any, at 300 K, on the crystal relaxed again in that", "program": "The DFT code; the learned potential PET-OMAD; the learned potential PET-MAD; the learned potential PET-OMat", "relaxed_again_from": "r²SCAN", "calculation": "quasi-harmonic phonons", "notes": ["Learned potentials only chose its wavevectors and screened its stability."], "values": {"heat capacity": 19.7}, "minus_measured": {"heat capacity": 0.0}, "vCPU_hours": 1.8, "longest_run": "PBEsol relaxation (12 atoms, 4×4×4 k-mesh, 5 steps): 45 s on 4 vCPUs (Intel Xeon)"}], "meta-GGAs": [{"method": "r²SCAN", "program": "dft", "structure_from": "r²SCAN", "calculation": "harmonic phonons", "qualified_as": {"heat capacity": "harmonic, at constant volume, at 298 K", "standard entropy": "harmonic, at 298 K"}, "values": {"heat capacity": 19.3, "standard entropy": 25.3}, "minus_measured": {"heat capacity": -0.4, "standard entropy": -0.1}, "vCPU_hours": 5.6, "longest_run": "r²SCAN single point (24 atoms, 32 k-points): 90 s on 16 vCPUs (Intel Xeon)"}, {"method": "r²SCAN, quasi-harmonic to first order, at constant pressure, with the electrons' part, if any, at 300 K", "program": "The DFT code; the learned potential PET-OMAD; the learned potential PET-MAD; the learned potential PET-OMat", "structure_from": "r²SCAN", "calculation": "quasi-harmonic phonons", "notes": ["Learned potentials only chose its wavevectors and screened its stability."], "values": {"heat capacity": 19.6}, "minus_measured": {"heat capacity": -0.1}, "vCPU_hours": 6.2, "longest_run": "r²SCAN single point (24 atoms, 24 k-points): 2.5 min on 4 vCPUs (Intel Xeon)"}]}}